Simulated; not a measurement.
{"formula": "CaSnO3", "space_group": "Pnma", "property": "cell", "units": {"volume": "Å³ per atom", "a": "Å", "b": "Å", "c": "Å"}, "notes": ["The measured volume is a single paper's, mostly at room temperature, and other papers' can differ from it by 1 or 2%.", "A calculated cell leaves out zero-point and thermal expansion, unless its method names them.", "The starting structure is a measured one from the Crystallography Open Database, with 20 atoms in the primitive cell.", "A method without structure_from relaxed the crystal itself. Its time sums all of its runs on this crystal, with any search of magnetic orders. A method with structure_from starts from that ground state, whose runs its time leaves out, and so does one with relaxed_again_from, which then relaxes the crystal by its own method. Runs on elements and free atoms, which many crystals share, are mostly left out too. Machines differ, so like runs' times can differ severalfold. K-points are counted before symmetry."], "measured": [{"quantity": "volume", "value": 12.42, "conditions": "at an unlisted temperature", "source": "Vegas et al., Acta Crystallographica B, 1986; COD 9015404"}, {"quantity": "a", "value": 5.681, "conditions": "at an unlisted temperature", "source": "Vegas et al., Acta Crystallographica B, 1986; COD 9015404"}, {"quantity": "b", "value": 7.906, "conditions": "at an unlisted temperature", "source": "Vegas et al., Acta Crystallographica B, 1986; COD 9015404"}, {"quantity": "c", "value": 5.532, "conditions": "at an unlisted temperature", "source": "Vegas et al., Acta Crystallographica B, 1986; COD 9015404"}], "calculated": {"the local density approximation": [{"method": "LDA", "program": "our DFT code", "values": {"volume": 11.97, "a": 5.637, "b": 7.804, "c": 5.442}, "minus_measured": {"volume": -0.45, "a": -0.044, "b": -0.102, "c": -0.09}, "volume_above_measured_percent": -3.7, "vCPU_hours": 0.099, "longest_run": "Our DFT code, LDA single point (20 atoms, 36 k-points, spin-polarised): 29 s on 4 vCPUs (Intel Xeon)"}], "GGAs": [{"method": "AM05", "program": "VASP 6.6.1", "values": {"volume": 12.39, "a": 5.691, "b": 7.898, "c": 5.512}, "minus_measured": {"volume": -0.03, "a": 0.01, "b": -0.008, "c": -0.02}, "volume_above_measured_percent": -0.3}, {"method": "BLYP", "program": "our DFT code", "values": {"volume": 13.18, "a": 5.8, "b": 8.076, "c": 5.627}, "minus_measured": {"volume": 0.76, "a": 0.119, "b": 0.17, "c": 0.095}, "volume_above_measured_percent": 6.1, "vCPU_hours": 0.12, "longest_run": "Our DFT code, BLYP single point (20 atoms, 36 k-points, spin-polarised): 26 s on 4 vCPUs (Intel Xeon)"}, {"method": "PBE", "program": "our DFT code", "values": {"volume": 12.8, "a": 5.75, "b": 7.991, "c": 5.574}, "minus_measured": {"volume": 0.38, "a": 0.069, "b": 0.085, "c": 0.042}, "volume_above_measured_percent": 3.1, "vCPU_hours": 0.13, "longest_run": "Our DFT code, PBE single point (20 atoms, 150 k-points): 27 s on 4 vCPUs (Intel Xeon)"}, {"method": "PBEsol", "program": "our DFT code", "values": {"volume": 12.35, "a": 5.687, "b": 7.89, "c": 5.506}, "minus_measured": {"volume": -0.07, "a": 0.006, "b": -0.016, "c": -0.026}, "volume_above_measured_percent": -0.6, "vCPU_hours": 0.13, "longest_run": "Our DFT code, PBEsol single point with band energies (20 atoms, 36 k-points, bands at 71 k-points): 45 s on 4 vCPUs (Intel Xeon)"}, {"method": "revPBE", "program": "our DFT code", "values": {"volume": 13.08, "a": 5.783, "b": 8.052, "c": 5.617}, "minus_measured": {"volume": 0.66, "a": 0.102, "b": 0.146, "c": 0.085}, "volume_above_measured_percent": 5.3, "vCPU_hours": 0.12, "longest_run": "Our DFT code, revPBE single point (20 atoms, 36 k-points, spin-polarised): 31 s on 4 vCPUs (Intel Xeon)"}, {"method": "RPBE", "program": "our DFT code", "values": {"volume": 13.18, "a": 5.797, "b": 8.073, "c": 5.63}, "minus_measured": {"volume": 0.76, "a": 0.116, "b": 0.167, "c": 0.098}, "volume_above_measured_percent": 6.1, "vCPU_hours": 0.12, "longest_run": "Our DFT code, RPBE single point (20 atoms, 36 k-points, spin-polarised): 31 s on 4 vCPUs (Intel Xeon)"}, {"method": "PBEsol, at 300 K with vibrations, on the crystal relaxed again in that", "program": "Our DFT code; the learned potential PET-OMAD; the learned potential PET-MAD; the learned potential PET-OMat", "relaxed_again_from": "r²SCAN", "calculation": "quasi-harmonic phonons", "notes": ["Learned potentials only chose its wavevectors and screened its stability."], "values": {"volume": 12.51}, "details": {"volume": "and 12.35 without them"}, "minus_measured": {"volume": 0.09}, "vCPU_hours": 2.1, "longest_run": "Our DFT code, PBEsol single point (40 atoms, 36 k-points): 41 s on 16 vCPUs (Intel Xeon)"}], "GGAs with dispersion forces": [{"method": "BEEF-vdW", "program": "VASP 6.6.1", "values": {"volume": 12.92, "a": 5.762, "b": 8.019, "c": 5.595}, "minus_measured": {"volume": 0.5, "a": 0.081, "b": 0.113, "c": 0.063}, "volume_above_measured_percent": 4.0}, {"method": "optB86b-vdW", "program": "VASP 6.6.1", "values": {"volume": 12.5, "a": 5.714, "b": 7.92, "c": 5.526}, "minus_measured": {"volume": 0.08, "a": 0.033, "b": 0.014, "c": -0.006}, "volume_above_measured_percent": 0.7}, {"method": "optB88-vdW", "program": "VASP 6.6.1", "values": {"volume": 12.61, "a": 5.73, "b": 7.945, "c": 5.542}, "minus_measured": {"volume": 0.19, "a": 0.049, "b": 0.039, "c": 0.01}, "volume_above_measured_percent": 1.5}, {"method": "PBE+D3", "program": "our DFT code", "values": {"volume": 12.54, "a": 5.715, "b": 7.931, "c": 5.532}, "minus_measured": {"volume": 0.12, "a": 0.034, "b": 0.025, "c": 0.0}, "volume_above_measured_percent": 0.9, "vCPU_hours": 0.12, "longest_run": "Our DFT code, PBE+D3 single point with band energies (20 atoms, 36 k-points, bands at 71 k-points): 28 s on 4 vCPUs (Intel Xeon)"}, {"method": "rev-vdW-DF2", "program": "VASP 6.6.1", "values": {"volume": 12.54, "a": 5.718, "b": 7.927, "c": 5.531}, "minus_measured": {"volume": 0.12, "a": 0.037, "b": 0.021, "c": -0.001}, "volume_above_measured_percent": 0.9}, {"method": "revPBE+D3", "program": "our DFT code", "values": {"volume": 12.55, "a": 5.716, "b": 7.934, "c": 5.535}, "minus_measured": {"volume": 0.13, "a": 0.035, "b": 0.028, "c": 0.003}, "volume_above_measured_percent": 1.0, "vCPU_hours": 0.1, "longest_run": "Our DFT code, revPBE+D3 single point (20 atoms, 36 k-points, spin-polarised): 29 s on 4 vCPUs (Intel Xeon)"}, {"method": "rVV10", "program": "VASP 6.6.1", "values": {"volume": 12.89, "a": 5.769, "b": 8.005, "c": 5.582}, "minus_measured": {"volume": 0.47, "a": 0.088, "b": 0.099, "c": 0.05}, "volume_above_measured_percent": 3.7}, {"method": "vdW-DF-cx", "program": "VASP 6.6.1", "values": {"volume": 12.41, "a": 5.698, "b": 7.899, "c": 5.513}, "minus_measured": {"volume": -0.01, "a": 0.017, "b": -0.007, "c": -0.019}, "volume_above_measured_percent": -0.1}, {"method": "vdW-DF2", "program": "VASP 6.6.1", "values": {"volume": 13.36, "a": 5.834, "b": 8.112, "c": 5.648}, "minus_measured": {"volume": 0.94, "a": 0.153, "b": 0.206, "c": 0.116}, "volume_above_measured_percent": 7.6}, {"method": "vdW-DF3-opt2", "program": "VASP 6.6.1", "values": {"volume": 12.48, "a": 5.711, "b": 7.914, "c": 5.521}, "minus_measured": {"volume": 0.06, "a": 0.03, "b": 0.008, "c": -0.011}, "volume_above_measured_percent": 0.4}], "meta-GGAs": [{"method": "LAK", "program": "VASP 6.6.1", "values": {"volume": 12.65, "a": 5.726, "b": 7.954, "c": 5.553}, "minus_measured": {"volume": 0.23, "a": 0.045, "b": 0.048, "c": 0.021}, "volume_above_measured_percent": 1.8}, {"method": "MS2", "program": "VASP 6.6.1", "values": {"volume": 12.54, "a": 5.715, "b": 7.928, "c": 5.536}, "minus_measured": {"volume": 0.12, "a": 0.034, "b": 0.022, "c": 0.004}, "volume_above_measured_percent": 1.0}, {"method": "r²SCAN", "program": "our DFT code", "values": {"volume": 12.37, "a": 5.684, "b": 7.894, "c": 5.513}, "minus_measured": {"volume": -0.05, "a": 0.003, "b": -0.012, "c": -0.019}, "volume_above_measured_percent": -0.4, "vCPU_hours": 0.15, "longest_run": "Our DFT code, r²SCAN single point (20 atoms, 150 k-points): 52 s on 4 vCPUs (Intel Xeon)"}, {"method": "r²SCAN", "program": "VASP 6.6.1", "values": {"volume": 12.37, "a": 5.685, "b": 7.894, "c": 5.512}, "minus_measured": {"volume": -0.05, "a": 0.004, "b": -0.012, "c": -0.02}, "volume_above_measured_percent": -0.4}, {"method": "r²SCAN+D3", "program": "our DFT code", "values": {"volume": 12.25, "a": 5.669, "b": 7.869, "c": 5.494}, "minus_measured": {"volume": -0.17, "a": -0.012, "b": -0.037, "c": -0.038}, "volume_above_measured_percent": -1.4, "vCPU_hours": 0.22, "longest_run": "Our DFT code, r²SCAN+D3 single point (20 atoms, 36 k-points, spin-polarised): 35 s on 4 vCPUs (Intel Xeon)"}, {"method": "r²SCAN+D4", "program": "our DFT code", "values": {"volume": 12.29, "a": 5.673, "b": 7.876, "c": 5.5}, "minus_measured": {"volume": -0.13, "a": -0.008, "b": -0.03, "c": -0.032}, "volume_above_measured_percent": -1.1, "vCPU_hours": 0.21, "longest_run": "Our DFT code, r²SCAN+D4 single point (20 atoms, 36 k-points, spin-polarised): 34 s on 4 vCPUs (Intel Xeon)"}, {"method": "r²SCAN+rVV10", "program": "our DFT code", "values": {"volume": 12.27, "a": 5.671, "b": 7.871, "c": 5.498}, "minus_measured": {"volume": -0.15, "a": -0.01, "b": -0.035, "c": -0.034}, "volume_above_measured_percent": -1.2, "vCPU_hours": 0.2, "longest_run": "Our DFT code, r²SCAN+rVV10 single point (20 atoms, 36 k-points, spin-polarised): 24 s on 4 vCPUs (Intel Xeon)"}, {"method": "SCAN", "program": "VASP 6.6.1", "values": {"volume": 12.31, "a": 5.675, "b": 7.887, "c": 5.502}, "minus_measured": {"volume": -0.11, "a": -0.006, "b": -0.019, "c": -0.03}, "volume_above_measured_percent": -0.9}, {"method": "r²SCAN, at 300 K with vibrations", "program": "Our DFT code; the learned potential PET-OMAD; the learned potential PET-MAD; the learned potential PET-OMat", "structure_from": "r²SCAN", "calculation": "quasi-harmonic phonons", "notes": ["Learned potentials only chose its wavevectors and screened its stability."], "values": {"volume": 12.51}, "details": {"volume": "and 12.37 without them"}, "minus_measured": {"volume": 0.09}, "vCPU_hours": 2.5, "longest_run": "Our DFT code, r²SCAN single point (40 atoms, 36 k-points): 47 s on 16 vCPUs (Intel Xeon)"}], "hybrid functionals": [{"method": "B3LYP", "program": "our DFT code", "values": {"volume": 12.65, "a": 5.723, "b": 7.96, "c": 5.555}, "minus_measured": {"volume": 0.23, "a": 0.042, "b": 0.054, "c": 0.023}, "volume_above_measured_percent": 1.9, "vCPU_hours": 0.54, "longest_run": "Our DFT code, r²SCAN single point (20 atoms, 150 k-points): 52 s on 4 vCPUs (Intel Xeon)"}, {"method": "HSE06", "program": "our DFT code", "values": {"volume": 12.33, "a": 5.674, "b": 7.89, "c": 5.51}, "minus_measured": {"volume": -0.09, "a": -0.007, "b": -0.016, "c": -0.022}, "volume_above_measured_percent": -0.7, "vCPU_hours": 0.78, "longest_run": "Our DFT code, HSE06 relaxation (20 atoms, 18 k-points, 4 steps): 72 s on 16 vCPUs (Intel Xeon)"}, {"method": "HSE06+D3", "program": "our DFT code", "values": {"volume": 12.03, "a": 5.635, "b": 7.819, "c": 5.462}, "minus_measured": {"volume": -0.39, "a": -0.046, "b": -0.087, "c": -0.07}, "volume_above_measured_percent": -3.2, "vCPU_hours": 0.58, "longest_run": "Our DFT code, HSE06+D3 relaxation (20 atoms, 18 k-points, 5 steps): 57 s on 16 vCPUs (Intel Xeon)"}, {"method": "HSEsol", "program": "our DFT code", "values": {"volume": 12.04, "a": 5.634, "b": 7.823, "c": 5.466}, "minus_measured": {"volume": -0.38, "a": -0.047, "b": -0.083, "c": -0.066}, "volume_above_measured_percent": -3.0, "vCPU_hours": 1.1, "longest_run": "Our DFT code, HSEsol relaxation (20 atoms, 18 k-points, 5 steps): 1.9 min on 16 vCPUs (Intel Xeon)"}, {"method": "PBE0", "program": "our DFT code", "values": {"volume": 12.32, "a": 5.672, "b": 7.887, "c": 5.509}, "minus_measured": {"volume": -0.1, "a": -0.009, "b": -0.019, "c": -0.023}, "volume_above_measured_percent": -0.8, "vCPU_hours": 0.6, "longest_run": "Our DFT code, r²SCAN single point (20 atoms, 150 k-points): 52 s on 4 vCPUs (Intel Xeon)"}, {"method": "r²SCAN0", "program": "our DFT code", "values": {"volume": 12.12, "a": 5.638, "b": 7.841, "c": 5.481}, "minus_measured": {"volume": -0.3, "a": -0.043, "b": -0.065, "c": -0.051}, "volume_above_measured_percent": -2.5, "vCPU_hours": 0.58, "longest_run": "Our DFT code, r²SCAN single point (20 atoms, 150 k-points): 52 s on 4 vCPUs (Intel Xeon)"}, {"method": "r²SCANh", "program": "our DFT code", "values": {"volume": 12.26, "a": 5.665, "b": 7.872, "c": 5.499}, "minus_measured": {"volume": -0.16, "a": -0.016, "b": -0.034, "c": -0.033}, "volume_above_measured_percent": -1.3, "vCPU_hours": 0.52, "longest_run": "Our DFT code, r²SCAN single point (20 atoms, 150 k-points): 52 s on 4 vCPUs (Intel Xeon)"}], "quantum Monte Carlo and coupled clusters": [{"method": "AFQMC", "program": "Our DFT code; VASP 6.6.1", "structure_from": "r²SCAN", "calculation": "AFQMC on the volume", "qualified_as": {"volume": "in a supercell of 20 atoms, carried to the infinite crystal by the RPA"}, "uncertainty_of_the_calculation": {"volume": 0.13}, "notes": ["Our DFT code calculated the energy by auxiliary-field quantum Monte Carlo (AFQMC) at 11.19, 12.37 and 13.67 Å³ per atom, in a supercell of 20 atoms at one k-point, with a basis made from PBEsol's orbitals. VASP carried it to the infinite crystal by the random-phase approximation (RPA) on Hartree–Fock orbitals. The cell's shape changes as it does under a slight pressure in r²SCAN. At each volume, r²SCAN relaxed the atoms."], "values": {"volume": 12.31}, "minus_measured": {"volume": -0.11}}]}, "without_a_value": [{"methods": ["revTPSS in VASP"], "why": "Our set-up doesn't run it."}, {"methods": ["OFR2 in VASP"], "why": "Our set-up doesn't run it."}]}